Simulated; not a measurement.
{"formula": "NaCrSi2O6", "space_group": "C2/c", "property": "cell", "units": {"volume": "Å³ per atom", "a": "Å", "b": "Å", "c": "Å", "β": "degrees"}, "notes": ["The measured volume is a single paper's, mostly at room temperature, and other papers' can differ from it by 1 or 2%.", "A calculated cell leaves out zero-point and thermal expansion, unless its method names them.", "The starting structure is a measured one from the Crystallography Open Database, with 20 atoms in the primitive cell.", "The ground states with a U are in r²SCAN+U (U = 1 eV on Cr) and PBE+U (U = 2.8 eV on Cr).", "Each ground state has the lowest of a few collinear magnetic orders, which needn't be the real crystal's.", "The measured cell has been carried to the calculated one's setting, which needn't be its paper's.", "A method without structure_from relaxed the crystal itself. Its time sums all of its runs on this crystal, with any search of magnetic orders. A method with structure_from starts from that ground state, whose runs its time leaves out, and so does one with relaxed_again_from, which then relaxes the crystal by its own method. Runs on elements and free atoms, which many crystals share, are mostly left out too. Machines differ, so like runs' times can differ severalfold. K-points are counted before symmetry."], "measured": [{"quantity": "volume", "value": 10.47, "conditions": "at an unlisted temperature", "source": "Origlieri et al., American Mineralogist 88, 1025, 2003; COD 9003044"}, {"quantity": "a", "value": 9.572, "conditions": "at an unlisted temperature", "source": "Origlieri et al., American Mineralogist 88, 1025, 2003; COD 9003044"}, {"quantity": "b", "value": 8.709, "conditions": "at an unlisted temperature", "source": "Origlieri et al., American Mineralogist 88, 1025, 2003; COD 9003044"}, {"quantity": "c", "value": 5.268, "conditions": "at an unlisted temperature", "source": "Origlieri et al., American Mineralogist 88, 1025, 2003; COD 9003044"}, {"quantity": "β", "value": 107.5, "conditions": "at an unlisted temperature", "source": "Origlieri et al., American Mineralogist 88, 1025, 2003; COD 9003044"}], "calculated": {"the local density approximation": [{"method": "LDA", "program": "our DFT code", "values": {"volume": 10.11, "a": 9.501, "b": 8.573, "c": 5.211, "β": 107.63}, "minus_measured": {"volume": -0.36, "a": -0.071, "b": -0.136, "c": -0.057, "β": 0.13}, "volume_above_measured_percent": -3.4, "magnetic_order": "antiferromagnetic", "vCPU_hours": 0.81, "longest_run": "Our DFT code, LDA single point with band energies (20 atoms, 196 k-points, bands at 17 k-points, spin-polarised): 29 s on 16 vCPUs (AMD EPYC)"}], "GGAs": [{"method": "AM05", "program": "VASP 6.6.1", "values": {"volume": 10.6, "a": 9.631, "b": 8.73, "c": 5.295, "β": 107.7}, "minus_measured": {"volume": 0.13, "a": 0.059, "b": 0.021, "c": 0.027, "β": 0.2}, "volume_above_measured_percent": 1.3, "magnetic_order": "ferromagnetic, undecided"}, {"method": "BLYP", "program": "our DFT code", "values": {"volume": 11.12, "a": 9.806, "b": 8.866, "c": 5.382, "β": 108.13}, "minus_measured": {"volume": 0.65, "a": 0.234, "b": 0.157, "c": 0.114, "β": 0.63}, "volume_above_measured_percent": 6.2, "magnetic_order": "antiferromagnetic", "vCPU_hours": 0.66, "longest_run": "Our DFT code, BLYP single point (40 atoms, 16 k-points, spin-polarised, light settings): 20 s on 4 vCPUs (Intel Xeon)"}, {"method": "PBE", "program": "our DFT code", "values": {"volume": 10.84, "a": 9.717, "b": 8.791, "c": 5.33, "β": 107.72}, "minus_measured": {"volume": 0.37, "a": 0.145, "b": 0.082, "c": 0.062, "β": 0.22}, "volume_above_measured_percent": 3.6, "magnetic_order": "antiferromagnetic", "vCPU_hours": 0.67, "longest_run": "Our DFT code, PBE single point (40 atoms, 16 k-points, spin-polarised, light settings): 31 s on 4 vCPUs (Intel Xeon)"}, {"method": "PBEsol", "program": "our DFT code", "values": {"volume": 10.48, "a": 9.607, "b": 8.685, "c": 5.269, "β": 107.56}, "minus_measured": {"volume": 0.01, "a": 0.035, "b": -0.024, "c": 0.001, "β": 0.06}, "volume_above_measured_percent": 0.1, "magnetic_order": "antiferromagnetic", "vCPU_hours": 0.88, "longest_run": "Our DFT code, PBEsol single point with band energies (20 atoms, 175 k-points, bands at 106 k-points, spin-polarised): 30 s on 16 vCPUs (Intel Xeon)"}, {"method": "revPBE", "program": "our DFT code", "values": {"volume": 11.12, "a": 9.799, "b": 8.87, "c": 5.37, "β": 107.72}, "minus_measured": {"volume": 0.65, "a": 0.227, "b": 0.161, "c": 0.102, "β": 0.22}, "volume_above_measured_percent": 6.2, "magnetic_order": "antiferromagnetic, undecided", "vCPU_hours": 0.87, "longest_run": "Our DFT code, revPBE single point with band energies (20 atoms, 168 k-points, bands at 106 k-points, spin-polarised): 39 s on 16 vCPUs (Intel Xeon)"}, {"method": "RPBE", "program": "our DFT code", "values": {"volume": 11.2, "a": 9.82, "b": 8.898, "c": 5.387, "β": 107.79}, "minus_measured": {"volume": 0.73, "a": 0.248, "b": 0.189, "c": 0.119, "β": 0.29}, "volume_above_measured_percent": 7.0, "magnetic_order": "ferromagnetic, undecided", "vCPU_hours": 0.72, "longest_run": "Our DFT code, RPBE single point (20 atoms, 30 k-points, spin-polarised, light settings): 19 s on 4 vCPUs (Intel Xeon)"}, {"method": "PBEsol, at 300 K with vibrations, on the crystal relaxed again in that", "program": "Our DFT code; the learned potential PET-OMat", "relaxed_again_from": "r²SCAN+U", "calculation": "quasi-harmonic phonons", "magnetic_order_of_its_ground_state": "ferromagnetic, undecided", "notes": ["Learned potentials only chose its wavevectors and screened its stability."], "values": {"volume": 10.62}, "details": {"volume": "and 10.50 without them"}, "minus_measured": {"volume": 0.15}, "vCPU_hours": 8.9, "longest_run": "Our DFT code, PBEsol single point (40 atoms, 72 k-points, spin-polarised): 1.8 min on 16 vCPUs (Intel Xeon)"}], "GGAs with dispersion forces": [{"method": "BEEF-vdW", "program": "VASP 6.6.1", "values": {"volume": 10.89, "a": 9.733, "b": 8.804, "c": 5.333, "β": 107.56}, "minus_measured": {"volume": 0.42, "a": 0.161, "b": 0.095, "c": 0.065, "β": 0.06}, "volume_above_measured_percent": 4.0, "magnetic_order": "antiferromagnetic"}, {"method": "optB86b-vdW", "program": "VASP 6.6.1", "values": {"volume": 10.57, "a": 9.629, "b": 8.711, "c": 5.28, "β": 107.23}, "minus_measured": {"volume": 0.1, "a": 0.057, "b": 0.002, "c": 0.012, "β": -0.27}, "volume_above_measured_percent": 1.0, "magnetic_order": "antiferromagnetic"}, {"method": "optB88-vdW", "program": "VASP 6.6.1", "values": {"volume": 10.64, "a": 9.648, "b": 8.727, "c": 5.293, "β": 107.35}, "minus_measured": {"volume": 0.17, "a": 0.076, "b": 0.018, "c": 0.025, "β": -0.15}, "volume_above_measured_percent": 1.6, "magnetic_order": "antiferromagnetic"}, {"method": "PBE+D3", "program": "our DFT code", "values": {"volume": 10.57, "a": 9.631, "b": 8.712, "c": 5.28, "β": 107.36}, "minus_measured": {"volume": 0.1, "a": 0.059, "b": 0.003, "c": 0.012, "β": -0.14}, "volume_above_measured_percent": 1.0, "magnetic_order": "antiferromagnetic", "vCPU_hours": 0.79, "longest_run": "Our DFT code, PBE+D3 single point (20 atoms, 175 k-points, spin-polarised): 28 s on 16 vCPUs (Intel Xeon)"}, {"method": "rev-vdW-DF2", "program": "VASP 6.6.1", "values": {"volume": 10.6, "a": 9.639, "b": 8.717, "c": 5.287, "β": 107.35}, "minus_measured": {"volume": 0.13, "a": 0.067, "b": 0.008, "c": 0.019, "β": -0.15}, "volume_above_measured_percent": 1.2, "magnetic_order": "antiferromagnetic"}, {"method": "revPBE+D3", "program": "our DFT code", "values": {"volume": 10.56, "a": 9.622, "b": 8.71, "c": 5.27, "β": 107.02}, "minus_measured": {"volume": 0.09, "a": 0.05, "b": 0.001, "c": 0.002, "β": -0.48}, "volume_above_measured_percent": 0.8, "magnetic_order": "antiferromagnetic", "vCPU_hours": 0.96, "longest_run": "Our DFT code, revPBE+D3 single point with band energies (20 atoms, 175 k-points, bands at 106 k-points, spin-polarised): 39 s on 16 vCPUs (Intel Xeon)"}, {"method": "rVV10", "program": "VASP 6.6.1", "values": {"volume": 10.78, "a": 9.691, "b": 8.769, "c": 5.319, "β": 107.44}, "minus_measured": {"volume": 0.31, "a": 0.119, "b": 0.06, "c": 0.051, "β": -0.06}, "volume_above_measured_percent": 3.0, "magnetic_order": "antiferromagnetic"}, {"method": "vdW-DF-cx", "program": "VASP 6.6.1", "values": {"volume": 10.54, "a": 9.616, "b": 8.705, "c": 5.27, "β": 107.09}, "minus_measured": {"volume": 0.07, "a": 0.044, "b": -0.004, "c": 0.002, "β": -0.41}, "volume_above_measured_percent": 0.7, "magnetic_order": "antiferromagnetic"}, {"method": "vdW-DF2", "program": "VASP 6.6.1", "values": {"volume": 11.13, "a": 9.805, "b": 8.862, "c": 5.382, "β": 107.8}, "minus_measured": {"volume": 0.66, "a": 0.233, "b": 0.153, "c": 0.114, "β": 0.3}, "volume_above_measured_percent": 6.3, "magnetic_order": "antiferromagnetic"}, {"method": "vdW-DF3-opt2", "program": "VASP 6.6.1", "values": {"volume": 10.54, "a": 9.623, "b": 8.699, "c": 5.278, "β": 107.35}, "minus_measured": {"volume": 0.07, "a": 0.051, "b": -0.01, "c": 0.01, "β": -0.15}, "volume_above_measured_percent": 0.7, "magnetic_order": "antiferromagnetic"}], "meta-GGAs": [{"method": "LAK", "program": "VASP 6.6.1", "values": {"volume": 10.59, "a": 9.625, "b": 8.737, "c": 5.296, "β": 107.89}, "minus_measured": {"volume": 0.12, "a": 0.053, "b": 0.028, "c": 0.028, "β": 0.39}, "volume_above_measured_percent": 1.2, "magnetic_order": "ferromagnetic, undecided"}, {"method": "MS2", "program": "VASP 6.6.1", "values": {"volume": 10.49, "a": 9.598, "b": 8.704, "c": 5.272, "β": 107.66}, "minus_measured": {"volume": 0.02, "a": 0.026, "b": -0.005, "c": 0.004, "β": 0.16}, "volume_above_measured_percent": 0.2, "magnetic_order": "ferromagnetic, undecided"}, {"method": "revTPSS", "program": "VASP 6.6.1", "values": {"volume": 10.63, "a": 9.648, "b": 8.736, "c": 5.288, "β": 107.45}, "minus_measured": {"volume": 0.16, "a": 0.076, "b": 0.027, "c": 0.02, "β": -0.05}, "volume_above_measured_percent": 1.5, "magnetic_order": "antiferromagnetic"}, {"method": "r²SCAN", "program": "our DFT code", "values": {"volume": 10.5, "a": 9.589, "b": 8.708, "c": 5.278, "β": 107.68}, "minus_measured": {"volume": 0.03, "a": 0.017, "b": -0.001, "c": 0.01, "β": 0.18}, "volume_above_measured_percent": 0.3, "magnetic_order": "ferromagnetic, undecided", "vCPU_hours": 0.88, "longest_run": "Our DFT code, r²SCAN single point with band energies (20 atoms, 224 k-points, bands at 107 k-points, spin-polarised): 41 s on 16 vCPUs (Intel Xeon)"}, {"method": "r²SCAN", "program": "VASP 6.6.1", "values": {"volume": 10.49, "a": 9.589, "b": 8.705, "c": 5.277, "β": 107.7}, "minus_measured": {"volume": 0.02, "a": 0.017, "b": -0.004, "c": 0.009, "β": 0.2}, "volume_above_measured_percent": 0.2, "magnetic_order": "ferromagnetic, undecided"}, {"method": "r²SCAN+D3", "program": "our DFT code", "values": {"volume": 10.38, "a": 9.551, "b": 8.674, "c": 5.258, "β": 107.56}, "minus_measured": {"volume": -0.09, "a": -0.021, "b": -0.035, "c": -0.01, "β": 0.06}, "volume_above_measured_percent": -0.8, "magnetic_order": "ferromagnetic, undecided", "vCPU_hours": 1.2, "longest_run": "Our DFT code, r²SCAN+D3 relaxation (20 atoms, 224 k-points, spin-polarised, 5 steps): 47 s on 16 vCPUs (Intel Xeon)"}, {"method": "r²SCAN+D4", "program": "our DFT code", "values": {"volume": 10.41, "a": 9.558, "b": 8.682, "c": 5.263, "β": 107.61}, "minus_measured": {"volume": -0.06, "a": -0.014, "b": -0.027, "c": -0.005, "β": 0.11}, "volume_above_measured_percent": -0.6, "magnetic_order": "ferromagnetic, undecided", "vCPU_hours": 1.5, "longest_run": "Our DFT code, r²SCAN+D4 relaxation (20 atoms, 240 k-points, spin-polarised, 5 steps): 47 s on 16 vCPUs (Intel Xeon)"}, {"method": "r²SCAN+rVV10", "program": "our DFT code", "values": {"volume": 10.39, "a": 9.554, "b": 8.676, "c": 5.259, "β": 107.52}, "minus_measured": {"volume": -0.08, "a": -0.018, "b": -0.033, "c": -0.009, "β": 0.02}, "volume_above_measured_percent": -0.7, "magnetic_order": "ferromagnetic, undecided", "vCPU_hours": 0.87, "longest_run": "Our DFT code, r²SCAN+rVV10 relaxation (20 atoms, 45 k-points, spin-polarised, 6 steps): 37 s on 16 vCPUs (AMD EPYC)"}, {"method": "SCAN", "program": "VASP 6.6.1", "values": {"volume": 10.43, "a": 9.565, "b": 8.689, "c": 5.268, "β": 107.73}, "minus_measured": {"volume": -0.04, "a": -0.007, "b": -0.02, "c": 0.0, "β": 0.23}, "volume_above_measured_percent": -0.4, "magnetic_order": "ferromagnetic, undecided"}], "functionals with a Hubbard U": [{"method": "PBE+U", "program": "our DFT code", "values": {"volume": 10.9, "a": 9.718, "b": 8.818, "c": 5.342, "β": 107.77}, "minus_measured": {"volume": 0.43, "a": 0.146, "b": 0.109, "c": 0.074, "β": 0.27}, "volume_above_measured_percent": 4.1, "magnetic_order": "ferromagnetic, undecided", "vCPU_hours": 1.4, "longest_run": "Our DFT code, PBE+U single point (40 atoms, 128 k-points, spin-polarised): 58 s on 16 vCPUs (Intel Xeon)"}, {"method": "r²SCAN+U", "program": "our DFT code", "values": {"volume": 10.51, "a": 9.593, "b": 8.714, "c": 5.28, "β": 107.68}, "minus_measured": {"volume": 0.04, "a": 0.021, "b": 0.005, "c": 0.012, "β": 0.18}, "volume_above_measured_percent": 0.4, "magnetic_order": "ferromagnetic, undecided", "vCPU_hours": 1.9, "longest_run": "Our DFT code, r²SCAN+U single point (80 atoms, 60 k-points, spin-polarised): 2.8 min on 16 vCPUs (Intel Xeon)"}, {"method": "r²SCAN+U, at 300 K with vibrations", "program": "Our DFT code; the learned potential PET-OMat", "structure_from": "r²SCAN+U", "calculation": "quasi-harmonic phonons", "magnetic_order_of_its_ground_state": "ferromagnetic, undecided", "notes": ["Learned potentials only chose its wavevectors and screened its stability."], "values": {"volume": 10.63}, "details": {"volume": "and 10.51 without them"}, "minus_measured": {"volume": 0.16}, "vCPU_hours": 7.9, "longest_run": "Our DFT code, r²SCAN+U single point (40 atoms, 45 k-points, spin-polarised): 1.9 min on 16 vCPUs (AMD EPYC)"}], "hybrid functionals": [{"method": "B3LYP", "program": "our DFT code", "values": {"volume": 10.77, "a": 9.683, "b": 8.78, "c": 5.331, "β": 108.15}, "minus_measured": {"volume": 0.3, "a": 0.111, "b": 0.071, "c": 0.063, "β": 0.65}, "volume_above_measured_percent": 2.8, "magnetic_order": "ferromagnetic, undecided", "vCPU_hours": 6.3, "longest_run": "Our DFT code, B3LYP single point (40 atoms, 16 k-points, spin-polarised): 7.1 min on 16 vCPUs (Intel Xeon)"}, {"method": "HSE06", "program": "our DFT code", "values": {"volume": 10.54, "a": 9.604, "b": 8.72, "c": 5.288, "β": 107.86}, "minus_measured": {"volume": 0.07, "a": 0.032, "b": 0.011, "c": 0.02, "β": 0.36}, "volume_above_measured_percent": 0.6, "magnetic_order": "ferromagnetic, undecided", "vCPU_hours": 5.3, "longest_run": "Our DFT code, HSE06 single point (40 atoms, 16 k-points, spin-polarised): 7.4 min on 16 vCPUs (AMD EPYC)"}, {"method": "HSE06+D3", "program": "our DFT code", "values": {"volume": 10.28, "a": 9.52, "b": 8.642, "c": 5.243, "β": 107.62}, "minus_measured": {"volume": -0.19, "a": -0.052, "b": -0.067, "c": -0.025, "β": 0.12}, "volume_above_measured_percent": -1.9, "magnetic_order": "ferromagnetic, undecided", "vCPU_hours": 4.3, "longest_run": "Our DFT code, HSE06+D3 single point (20 atoms, 30 k-points, spin-polarised): 3.0 min on 16 vCPUs (Intel Xeon)"}, {"method": "HSEsol", "program": "our DFT code", "values": {"volume": 10.29, "a": 9.52, "b": 8.647, "c": 5.247, "β": 107.71}, "minus_measured": {"volume": -0.18, "a": -0.052, "b": -0.062, "c": -0.021, "β": 0.21}, "volume_above_measured_percent": -1.8, "magnetic_order": "ferromagnetic, undecided", "vCPU_hours": 18, "longest_run": "Our DFT code, HSEsol relaxation (40 atoms, 16 k-points, spin-polarised, 5 steps): 37 min on 16 vCPUs (Intel Xeon)"}, {"method": "PBE0", "program": "our DFT code", "values": {"volume": 10.53, "a": 9.6, "b": 8.717, "c": 5.287, "β": 107.85}, "minus_measured": {"volume": 0.06, "a": 0.028, "b": 0.008, "c": 0.019, "β": 0.35}, "volume_above_measured_percent": 0.5, "magnetic_order": "ferromagnetic, undecided", "vCPU_hours": 4.8, "longest_run": "Our DFT code, PBE0 single point (40 atoms, 16 k-points, spin-polarised): 5.2 min on 16 vCPUs (AMD EPYC)"}, {"method": "r²SCAN0", "program": "our DFT code", "values": {"volume": 10.34, "a": 9.536, "b": 8.667, "c": 5.255, "β": 107.79}, "minus_measured": {"volume": -0.13, "a": -0.036, "b": -0.042, "c": -0.013, "β": 0.29}, "volume_above_measured_percent": -1.3, "magnetic_order": "ferromagnetic, undecided", "vCPU_hours": 7.5, "longest_run": "Our DFT code, r²SCAN0 single point (40 atoms, 16 k-points, spin-polarised): 11 min on 16 vCPUs (Intel Xeon)"}, {"method": "r²SCANh", "program": "our DFT code", "values": {"volume": 10.43, "a": 9.566, "b": 8.691, "c": 5.269, "β": 107.73}, "minus_measured": {"volume": -0.04, "a": -0.006, "b": -0.018, "c": 0.001, "β": 0.23}, "volume_above_measured_percent": -0.4, "magnetic_order": "ferromagnetic, undecided", "vCPU_hours": 6.0, "longest_run": "Our DFT code, r²SCANh single point (40 atoms, 16 k-points, spin-polarised): 9.3 min on 16 vCPUs (Intel Xeon)"}]}, "without_a_value": [{"methods": ["OFR2 in VASP"], "why": "Our set-up doesn't run it."}, {"methods": ["AFQMC on the volume"], "why": "Our set-up doesn't run it: As it's set up here, AFQMC walks closed shells at one k-point, so it takes only an insulator without moments, and this crystal isn't one."}]}